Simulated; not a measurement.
{"formula": "Ho", "space_group": "P6_3/mmc", "property": "thermal expansion", "units": {"linear thermal expansion": "10⁻⁶/K"}, "notes": ["The starting structure is a measured one from the Crystallography Open Database, with 2 atoms in the primitive cell.", "Our PAW files hold the 4f electrons of Ho in the core, as those of a trivalent ion, so its 4f moments and levels are left out unless a method treats that shell by name.", "Each ground state has the lowest of a few collinear magnetic orders, which needn't be the real crystal's.", "A method without structure_from relaxed the crystal itself. Its time sums all of its runs on this crystal, with any search of magnetic orders. A method with structure_from starts from that ground state, whose runs its time leaves out, and so does one with relaxed_again_from, which then relaxes the crystal by its own method. Runs on elements and free atoms, which many crystals share, are mostly left out too. Machines differ, so like runs' times can differ severalfold. K-points are counted before symmetry."], "measured": [{"quantity": "linear thermal expansion", "value": 11.2, "conditions": "at room temperature, on a polycrystal", "source": "quoted by Wikipedia"}], "calculated": {"learned potentials": [{"method": "PET-OMat, quasi-harmonic to first order, on a structure that the potential relaxed and DFT didn't, at 300 K", "program": "the learned potential PET-OMat", "relaxed_again_from": "r²SCAN", "calculation": "quasi-harmonic phonons in a learned potential", "qualified_as": {"linear thermal expansion": "a mean over directions"}, "notes": ["The axes are those of its cell in P6_3/mmc, with a = 3.60 and c = 5.60 Å. The values along them are very unsure: the length of our pulls alone can part two equivalent directions by 10 × 10⁻⁶/K, as it did when hcp Zr was treated as orthorhombic. It leaves out electrons, spins, defects, melting and other changes of phase, and any anharmonicity beyond the modes' shift with strain.", "This first-order formula was chosen here over the full quasi-harmonic one because it matched measured expansions better, and this crystal may have been among those compared."], "values": {"linear thermal expansion": 8.99}, "minus_measured": {"linear thermal expansion": -2.21}, "vCPU_hours": 0.027, "longest_run": "The learned potential PET-OMat, relaxation, and quasi-harmonic phonons in supercells (2-atom unit cell): 17 s on 4 vCPUs (AMD EPYC)"}], "GGAs": [{"method": "PBEsol, quasi-harmonic to first order, at 300 K, on the crystal relaxed again in that", "program": "The DFT code; the learned potential PET-OMat", "relaxed_again_from": "r²SCAN", "calculation": "quasi-harmonic phonons", "qualified_as": {"linear thermal expansion": "a mean over directions"}, "notes": ["Learned potentials only chose its wavevectors and screened its stability.", "This first-order formula was chosen here over the full quasi-harmonic one because it matched measured expansions better, and this crystal may have been among those compared."], "values": {"linear thermal expansion": 6.81}, "minus_measured": {"linear thermal expansion": -4.39}, "vCPU_hours": 1.1, "longest_run": "PBEsol single point (12 atoms, 75 k-points): 33 s on 4 vCPUs (Intel Xeon)"}]}, "without_a_value": [{"methods": ["quasi-harmonic phonons (functional: r2SCAN), on r²SCAN"], "why": "It ran, and gave no value of this that we count. Its report says: The expansion isn't settled, since in at least one of its runs a moment ended 0.3 μB from its value in the relaxed crystal, because either the moments are delicate or that run settled in another magnetic state."}, {"methods": ["quasi-harmonic phonons in a learned potential (potential: PET-MAD), on r²SCAN"]}, {"methods": ["quasi-harmonic phonons in a learned potential (potential: PET-OMAD), on r²SCAN"]}]}